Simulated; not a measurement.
{"formula": "EuIn2As2", "space_group": "P6_3/mmc", "property": "cell", "units": {"volume": "Å³ per atom", "a": "Å", "c": "Å"}, "notes": ["The measured volume is a single paper's, mostly at room temperature, and other papers' can differ from it by 1 or 2%.", "A calculated cell leaves out zero-point and thermal expansion, unless its method names them.", "The starting structure is a measured one from the Crystallography Open Database, with 10 atoms in the primitive cell.", "Each ground state has the lowest of a few collinear magnetic orders, which needn't be the real crystal's.", "A method without structure_from relaxed the crystal itself. Its time sums all of its runs on this crystal, with any search of magnetic orders. A method with structure_from starts from that ground state, whose runs its time leaves out, and so does one with relaxed_again_from, which then relaxes the crystal by its own method. Runs on elements and free atoms, which many crystals share, are mostly left out too. Machines differ, so like runs' times can differ severalfold. K-points are counted before symmetry."], "notes_on_several_methods": [{"methods": ["r²SCAN", "r²SCAN+D3", "r²SCAN+D4", "r²SCAN+rVV10"], "note": "r²SCAN can make the volume of a compound of divalent Eu 5% too small. It also binds trivalent Eu too weakly, by about 0.6 eV for each Eu atom beyond its usual error, in our test against measurement."}], "measured": [{"quantity": "volume", "value": 27.42, "conditions": "at 90 K", "source": "Goforth et al., Inorganic Chemistry, 2008; COD 4306483"}, {"quantity": "a", "value": 4.207, "conditions": "at 90 K", "source": "Goforth et al., Inorganic Chemistry, 2008; COD 4306483"}, {"quantity": "c", "value": 17.889, "conditions": "at 90 K", "source": "Goforth et al., Inorganic Chemistry, 2008; COD 4306483"}], "calculated": {"the local density approximation": [{"method": "LDA", "program": "our DFT code", "values": {"volume": 25.92, "a": 4.171, "c": 17.204}, "minus_measured": {"volume": -1.5, "a": -0.036, "c": -0.685}, "volume_above_measured_percent": -5.5, "magnetic_order": "ferromagnetic, undecided", "vCPU_hours": 2.7, "longest_run": "Our DFT code, LDA single point (40 atoms, 72 k-points, spin-polarised, light settings): 2.1 min on 16 vCPUs (Intel Xeon)"}], "GGAs": [{"method": "BLYP", "program": "our DFT code", "values": {"volume": 30.64, "a": 4.384, "c": 18.411}, "minus_measured": {"volume": 3.22, "a": 0.177, "c": 0.522}, "volume_above_measured_percent": 11.8, "magnetic_order": "ferromagnetic, undecided", "vCPU_hours": 1.2, "longest_run": "Our DFT code, BLYP single point (10 atoms, 484 k-points, spin-polarised): 85 s on 4 vCPUs (Intel Xeon)"}, {"method": "PBE", "program": "our DFT code", "values": {"volume": 28.52, "a": 4.282, "c": 17.959}, "minus_measured": {"volume": 1.1, "a": 0.075, "c": 0.07}, "volume_above_measured_percent": 4.0, "magnetic_order": "ferromagnetic, undecided", "vCPU_hours": 1.9, "longest_run": "Our DFT code, PBE single point (10 atoms, 576 k-points, spin-polarised): 2.2 min on 4 vCPUs (Intel Xeon)"}, {"method": "PBEsol", "program": "our DFT code", "notes": ["PBEsol puts Eu's filled 4f levels too high, which narrows the gap of a compound of divalent Eu or closes it, and its volume can be 10% too small."], "values": {"volume": 26.87, "a": 4.21, "c": 17.504}, "minus_measured": {"volume": -0.55, "a": 0.003, "c": -0.385}, "volume_above_measured_percent": -2.0, "magnetic_order": "ferromagnetic, undecided", "vCPU_hours": 2.2, "longest_run": "Our DFT code, PBEsol single point (10 atoms, 576 k-points, spin-polarised): 2.0 min on 4 vCPUs (Intel Xeon)"}, {"method": "revPBE", "program": "our DFT code", "values": {"volume": 29.37, "a": 4.32, "c": 18.177}, "minus_measured": {"volume": 1.95, "a": 0.113, "c": 0.288}, "volume_above_measured_percent": 7.1, "magnetic_order": "ferromagnetic, undecided", "vCPU_hours": 2.5, "longest_run": "Our DFT code, revPBE single point (10 atoms, 576 k-points, spin-polarised): 2.3 min on 4 vCPUs (Intel Xeon)"}, {"method": "RPBE", "program": "our DFT code", "values": {"volume": 29.71, "a": 4.334, "c": 18.259}, "minus_measured": {"volume": 2.29, "a": 0.127, "c": 0.37}, "volume_above_measured_percent": 8.3, "magnetic_order": "ferromagnetic, undecided", "vCPU_hours": 1.3, "longest_run": "Our DFT code, RPBE single point (10 atoms, 576 k-points, spin-polarised): 1.7 min on 4 vCPUs (Intel Xeon)"}], "GGAs with dispersion forces": [{"method": "PBE+D3", "program": "our DFT code", "values": {"volume": 27.29, "a": 4.223, "c": 17.667}, "minus_measured": {"volume": -0.13, "a": 0.016, "c": -0.222}, "volume_above_measured_percent": -0.5, "magnetic_order": "ferromagnetic, undecided", "vCPU_hours": 2.2, "longest_run": "Our DFT code, PBE+D3 single point (10 atoms, 576 k-points, spin-polarised): 2.0 min on 4 vCPUs (Intel Xeon)"}, {"method": "revPBE+D3", "program": "our DFT code", "values": {"volume": 27.0, "a": 4.205, "c": 17.629}, "minus_measured": {"volume": -0.42, "a": -0.002, "c": -0.26}, "volume_above_measured_percent": -1.5, "magnetic_order": "ferromagnetic, undecided", "vCPU_hours": 2.1, "longest_run": "Our DFT code, revPBE+D3 single point with band energies (10 atoms, 576 k-points, bands at 11 k-points, spin-polarised): 1.9 min on 4 vCPUs (Intel Xeon)"}], "meta-GGAs": [{"method": "LAK", "program": "VASP 6.6.1", "values": {"volume": 29.42, "a": 4.309, "c": 18.294}, "minus_measured": {"volume": 2.0, "a": 0.102, "c": 0.405}, "volume_above_measured_percent": 7.3, "magnetic_order": "ferromagnetic, undecided"}, {"method": "r²SCAN", "program": "our DFT code", "values": {"volume": 27.83, "a": 4.238, "c": 17.89}, "minus_measured": {"volume": 0.41, "a": 0.031, "c": 0.001}, "volume_above_measured_percent": 1.5, "magnetic_order": "ferromagnetic, undecided", "vCPU_hours": 3.2, "longest_run": "Our DFT code, r²SCAN single point (40 atoms, 72 k-points, spin-polarised, light settings): 2.2 min on 16 vCPUs (Intel Xeon)"}, {"method": "r²SCAN+D3", "program": "our DFT code", "values": {"volume": 27.31, "a": 4.214, "c": 17.763}, "minus_measured": {"volume": -0.11, "a": 0.007, "c": -0.126}, "volume_above_measured_percent": -0.4, "magnetic_order": "ferromagnetic, undecided", "vCPU_hours": 3.4, "longest_run": "Our DFT code, r²SCAN+D3 single point with band energies (10 atoms, 576 k-points, bands at 245 k-points, spin-polarised): 1.9 min on 16 vCPUs (Intel Xeon)"}, {"method": "r²SCAN+D4", "program": "our DFT code", "values": {"volume": 27.5, "a": 4.222, "c": 17.812}, "minus_measured": {"volume": 0.08, "a": 0.015, "c": -0.077}, "volume_above_measured_percent": 0.3, "magnetic_order": "ferromagnetic, undecided", "vCPU_hours": 2.8, "longest_run": "Our DFT code, r²SCAN+D4 single point (40 atoms, 72 k-points, spin-polarised, light settings): 2.1 min on 16 vCPUs (Intel Xeon)"}, {"method": "r²SCAN+rVV10", "program": "our DFT code", "values": {"volume": 27.35, "a": 4.216, "c": 17.769}, "minus_measured": {"volume": -0.07, "a": 0.009, "c": -0.12}, "volume_above_measured_percent": -0.3, "magnetic_order": "ferromagnetic, undecided", "vCPU_hours": 2.4, "longest_run": "Our DFT code, r²SCAN+rVV10 single point with band energies (10 atoms, 576 k-points, bands at 245 k-points, spin-polarised): 2.1 min on 16 vCPUs (Intel Xeon)"}], "hybrid functionals": [{"method": "B3LYP", "program": "our DFT code", "values": {"volume": 29.58, "a": 4.32, "c": 18.308}, "minus_measured": {"volume": 2.16, "a": 0.113, "c": 0.419}, "volume_above_measured_percent": 7.9, "magnetic_order": "ferromagnetic, undecided", "vCPU_hours": 19, "longest_run": "Our DFT code, B3LYP relaxation (10 atoms, 72 k-points, spin-polarised, 7 steps): 13 min on 16 vCPUs (Intel Xeon)"}, {"method": "HSE06", "program": "our DFT code", "values": {"volume": 28.11, "a": 4.24, "c": 18.052}, "minus_measured": {"volume": 0.69, "a": 0.033, "c": 0.163}, "volume_above_measured_percent": 2.5, "magnetic_order": "ferromagnetic, undecided", "vCPU_hours": 13, "longest_run": "Our DFT code, HSE06 relaxation (10 atoms, 72 k-points, spin-polarised, 5 steps): 9.5 min on 16 vCPUs (AMD EPYC)"}, {"method": "HSE06+D3", "program": "our DFT code", "values": {"volume": 26.62, "a": 4.169, "c": 17.688}, "minus_measured": {"volume": -0.8, "a": -0.038, "c": -0.201}, "volume_above_measured_percent": -2.9, "magnetic_order": "ferromagnetic, undecided", "vCPU_hours": 15, "longest_run": "Our DFT code, HSE06+D3 relaxation (10 atoms, 72 k-points, spin-polarised, 5 steps): 17 min on 16 vCPUs (Intel Xeon)"}, {"method": "HSEsol", "program": "our DFT code", "values": {"volume": 27.11, "a": 4.195, "c": 17.783}, "minus_measured": {"volume": -0.31, "a": -0.012, "c": -0.106}, "volume_above_measured_percent": -1.1, "magnetic_order": "ferromagnetic, undecided", "vCPU_hours": 28, "longest_run": "Our DFT code, HSEsol relaxation (10 atoms, 72 k-points, spin-polarised, 5 steps): 28 min on 16 vCPUs (Intel Xeon)"}, {"method": "PBE0", "program": "our DFT code", "values": {"volume": 28.03, "a": 4.235, "c": 18.044}, "minus_measured": {"volume": 0.61, "a": 0.028, "c": 0.155}, "volume_above_measured_percent": 2.2, "magnetic_order": "ferromagnetic, undecided", "vCPU_hours": 28, "longest_run": "Our DFT code, PBE0 relaxation (10 atoms, 72 k-points, spin-polarised, 6 steps): 10 min on 16 vCPUs (Intel Xeon)"}, {"method": "r²SCAN0", "program": "our DFT code", "values": {"volume": 27.73, "a": 4.218, "c": 17.998}, "minus_measured": {"volume": 0.31, "a": 0.011, "c": 0.109}, "volume_above_measured_percent": 1.1, "magnetic_order": "antiferromagnetic", "vCPU_hours": 23, "longest_run": "Our DFT code, r²SCAN0 relaxation (10 atoms, 72 k-points, spin-polarised, 5 steps): 13 min on 16 vCPUs (Intel Xeon)"}, {"method": "r²SCANh", "program": "our DFT code", "values": {"volume": 27.8, "a": 4.23, "c": 17.944}, "minus_measured": {"volume": 0.38, "a": 0.023, "c": 0.055}, "volume_above_measured_percent": 1.4, "magnetic_order": "antiferromagnetic, undecided", "vCPU_hours": 14, "longest_run": "Our DFT code, r²SCANh single point (10 atoms, 72 k-points, spin-polarised): 7.2 min on 16 vCPUs (Intel Xeon)"}]}, "without_a_value": [{"methods": ["AM05 in VASP", "BEEF-vdW in VASP", "vdW-DF2 in VASP", "rev-vdW-DF2 in VASP", "optB86b-vdW in VASP", "optB88-vdW in VASP", "vdW-DF-cx in VASP", "vdW-DF3-opt2 in VASP", "rVV10 in VASP", "r²SCAN in VASP"], "why": "It gave no result. The electrons did not reach self-consistency."}, {"methods": ["SCAN in VASP"], "why": "Our set-up doesn't run it."}, {"methods": ["revTPSS in VASP"], "why": "Our set-up doesn't run it."}, {"methods": ["MS2 in VASP"], "why": "Our set-up doesn't run it."}, {"methods": ["OFR2 in VASP"], "why": "Our set-up doesn't run it."}]}